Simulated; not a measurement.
{"formula": "Ti3GeC2", "space_group": "P6_3/mmc", "property": "sound and Debye temperature", "units": {"longitudinal speed of sound": "km/s", "transverse speed of sound": "km/s", "Debye temperature": "K"}, "notes": ["The starting structure is a calculated one from the Materials Project, with 12 atoms in the primitive cell.", "Each ground state has the lowest of a few collinear magnetic orders, which needn't be the real crystal's.", "A method without structure_from relaxed the crystal itself. Its time sums all of its runs on this crystal, with any search of magnetic orders. A method with structure_from starts from that ground state, whose runs its time leaves out, and so does one with relaxed_again_from, which then relaxes the crystal by its own method. Runs on elements and free atoms, which many crystals share, are mostly left out too. Machines differ, so like runs' times can differ severalfold. K-points are counted before symmetry."], "notes_on_several_methods": [{"methods": ["B3LYP, from the polycrystal's moduli", "PBE0, from the polycrystal's moduli", "r²SCAN0, from the polycrystal's moduli", "r²SCANh, from the polycrystal's moduli"], "note": "With unscreened exchange a metal's shear constants may be further off."}, {"methods": "all", "note": "Those differ slightly, which adds to the error of any difference between the runs, and can by itself fail a check."}], "caution": "Some of these results are doubtful; see the notes after them.", "measured": [{"quantity": "longitudinal speed of sound", "value": 8.23, "conditions": "at room temperature, by ultrasonic pulse echo, on a polycrystal", "source": "Ganguly, thesis, 2006"}, {"quantity": "transverse speed of sound", "value": 5.06, "conditions": "at room temperature, by ultrasonic pulse echo, on a polycrystal", "source": "Ganguly, thesis, 2006"}, {"quantity": "Debye temperature", "value": 725, "conditions": "from ultrasonic speeds of sound, on a polycrystal", "source": "Ganguly, thesis, 2006"}], "calculated": {"hybrid functionals": [{"method": "B3LYP, from the polycrystal's moduli", "program": "dft", "structure_from": "B3LYP", "calculation": "small strains in a hybrid", "notes": ["The DFT code strained the relaxed crystal in B3LYP. Its stresses are corrected for a coarse k-mesh by runs of r²SCAN."], "values": {"Debye temperature": 684}, "minus_measured": {"Debye temperature": -41}, "vCPU_hours": 9.6, "longest_run": "B3LYP relaxation in a fixed cell for the elastic constants (12 atoms, 128 k-points, 6 steps): 15 min on 16 vCPUs (Intel Xeon)", "notes_on_the_results": {"notes": ["With 162 k-points on the coarse mesh in place of 128, the bulk and shear moduli are 174 and 127 GPa, and single strains' stiffnesses move by up to 6%."]}}, {"method": "HSE06+D3, from the polycrystal's moduli", "program": "dft", "structure_from": "HSE06+D3", "calculation": "small strains in HSE06", "notes": ["The DFT code strained the relaxed crystal in HSE06+D3. Its stresses are corrected for a coarse k-mesh by runs of r²SCAN+rVV10."], "values": {"Debye temperature": 778}, "minus_measured": {"Debye temperature": 53}, "vCPU_hours": 6.9, "longest_run": "HSE06+D3 single point for the elastic constants (12 atoms, 162 k-points): 5.3 min on 16 vCPUs (Intel Xeon)", "notes_on_the_results": {"notes": ["With 162 k-points on the coarse mesh in place of 128, the bulk and shear moduli are 216 and 166 GPa, and single strains' stiffnesses move by up to 2%."]}}, {"method": "HSE06, from the polycrystal's moduli", "program": "dft", "structure_from": "HSE06", "calculation": "small strains in HSE06", "notes": ["The DFT code strained the relaxed crystal in HSE06. Its stresses are corrected for a coarse k-mesh by runs of r²SCAN."], "values": {"Debye temperature": 737}, "minus_measured": {"Debye temperature": 12}, "vCPU_hours": 7.4, "longest_run": "HSE06 relaxation in a fixed cell for the elastic constants (12 atoms, 128 k-points, 5 steps): 12 min on 16 vCPUs (Intel Xeon)", "notes_on_the_results": {"notes": ["With 162 k-points on the coarse mesh in place of 128, the bulk and shear moduli are 195 and 147 GPa, and single strains' stiffnesses move by up to 2%."]}}, {"method": "HSEsol, from the polycrystal's moduli", "program": "dft", "structure_from": "HSEsol", "calculation": "small strains in a hybrid", "notes": ["The DFT code strained the relaxed crystal in HSEsol. Its stresses are corrected for a coarse k-mesh by runs of r²SCAN."], "values": {"Debye temperature": 753}, "minus_measured": {"Debye temperature": 28}, "vCPU_hours": 6.9, "longest_run": "HSEsol relaxation in a fixed cell for the elastic constants (12 atoms, 128 k-points, 5 steps): 5.2 min on 16 vCPUs (AMD EPYC)", "notes_on_the_results": {"notes": ["With 162 k-points on the coarse mesh in place of 128, the bulk and shear moduli are 205 and 154 GPa, and single strains' stiffnesses move by up to 2%."]}}, {"method": "PBE0, from the polycrystal's moduli", "program": "dft", "structure_from": "PBE0", "calculation": "small strains in a hybrid", "notes": ["The DFT code strained the relaxed crystal in PBE0. Its stresses are corrected for a coarse k-mesh by runs of r²SCAN."], "values": {"Debye temperature": 727}, "minus_measured": {"Debye temperature": 2}, "vCPU_hours": 7.8, "longest_run": "PBE0 relaxation in a fixed cell for the elastic constants (12 atoms, 128 k-points, 5 steps): 6.9 min on 16 vCPUs (AMD EPYC)", "notes_on_the_results": {"notes": ["With 162 k-points on the coarse mesh in place of 128, the bulk and shear moduli are 195 and 151 GPa, and single strains' stiffnesses move by up to 15%."]}}, {"method": "r²SCANh, from the polycrystal's moduli", "program": "dft", "structure_from": "r²SCANh", "calculation": "small strains in a hybrid", "magnetic_order_of_its_ground_state": "ferromagnetic, too faint to trust", "values": {"Debye temperature": 736}, "minus_measured": {"Debye temperature": 11}, "vCPU_hours": 16, "longest_run": "r²SCANh relaxation in a fixed cell for the elastic constants (12 atoms, 36 k-points, spin-polarised, 6 steps): 7.5 min on 16 vCPUs (Intel Xeon)", "notes_on_the_results": {"notes": ["The DFT code strained the relaxed crystal in r²SCANh. Its largest moment is 0.05 μB. Its stresses are corrected for a coarse k-mesh by runs of r²SCAN.", "With 98 k-points on the coarse mesh in place of 36, the bulk and shear moduli are 193 and 144 GPa, and single strains' stiffnesses move by up to 3%."]}}]}, "notes_on_the_results": {"notes_on_several_methods": [{"methods": "all", "note": "r²SCAN has next to no gap there, so that correction is rough."}]}}